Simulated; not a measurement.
{"formula": "LuH2", "space_group": "Fm-3m", "property": "Sommerfeld coefficient", "units": {"Sommerfeld coefficient": "mJ/(mol K²)"}, "notes": ["A measured coefficient includes the enhancement of the electrons' mass by phonons and by spin fluctuations.", "The measured volume is a single paper's, mostly at room temperature, and other papers' can differ from it by 1 or 2%.", "A value from a ground state's bands leaves out spin–orbit coupling.", "The starting structure is a measured one from the Crystallography Open Database, with 3 atoms in the primitive cell.", "A method without structure_from relaxed the crystal itself. Its time sums all of its runs on this crystal, with any search of magnetic orders. A method with structure_from starts from that ground state, whose runs its time leaves out, and so does one with relaxed_again_from, which then relaxes the crystal by its own method. Runs on elements and free atoms, which many crystals share, are mostly left out too. Machines differ, so like runs' times can differ severalfold. K-points are counted before symmetry."], "measured": [{"quantity": "Sommerfeld coefficient", "value": 2.1, "conditions": "with about 5% of lutetium metal in the powder, below 7 K, from the heat capacity, on cold-pressed powders", "source": "Wang et al., arXiv:2304.00558, 2023"}], "calculated": {"the local density approximation": [{"method": "LDA's bands alone, averaged over about 0.1 eV", "program": "our DFT code", "values": {"Sommerfeld coefficient": 1.36}, "minus_measured": {"Sommerfeld coefficient": -0.74}, "volume_above_measured_percent": -7.2, "vCPU_hours": 0.032, "longest_run": "Our DFT code, LDA relaxation (3 atoms, 19×19×19 k-mesh, 4 steps): 6 s on 4 vCPUs (Intel Xeon)"}], "GGAs": [{"method": "AM05's bands alone, averaged over about 0.1 eV", "program": "VASP 6.6.1", "values": {"Sommerfeld coefficient": 1.36}, "minus_measured": {"Sommerfeld coefficient": -0.74}, "volume_above_measured_percent": -3.6}, {"method": "BLYP's bands alone, averaged over about 0.1 eV", "program": "our DFT code", "values": {"Sommerfeld coefficient": 1.49}, "minus_measured": {"Sommerfeld coefficient": -0.61}, "volume_above_measured_percent": 2.2, "vCPU_hours": 0.031, "longest_run": "Our DFT code, BLYP relaxation (3 atoms, 19×19×19 k-mesh, 4 steps): 6 s on 4 vCPUs (Intel Xeon)"}, {"method": "PBE's bands alone, averaged over about 0.1 eV", "program": "our DFT code", "values": {"Sommerfeld coefficient": 1.39}, "minus_measured": {"Sommerfeld coefficient": -0.71}, "volume_above_measured_percent": -0.8, "vCPU_hours": 0.033, "longest_run": "Our DFT code, PBE relaxation (3 atoms, 19×19×19 k-mesh, 4 steps): 7 s on 4 vCPUs (Intel Xeon)"}, {"method": "PBEsol's bands alone, averaged over about 0.1 eV", "program": "our DFT code", "values": {"Sommerfeld coefficient": 1.36}, "minus_measured": {"Sommerfeld coefficient": -0.74}, "volume_above_measured_percent": -4.4, "vCPU_hours": 0.032, "longest_run": "Our DFT code, PBEsol relaxation (3 atoms, 19×19×19 k-mesh, 4 steps): 6 s on 4 vCPUs (Intel Xeon)"}, {"method": "revPBE's bands alone, averaged over about 0.1 eV", "program": "our DFT code", "values": {"Sommerfeld coefficient": 1.4}, "minus_measured": {"Sommerfeld coefficient": -0.7}, "volume_above_measured_percent": 1.2, "vCPU_hours": 0.033, "longest_run": "Our DFT code, revPBE relaxation (3 atoms, 19×19×19 k-mesh, 4 steps): 6 s on 4 vCPUs (Intel Xeon)"}, {"method": "RPBE's bands alone, averaged over about 0.1 eV", "program": "our DFT code", "values": {"Sommerfeld coefficient": 1.4}, "minus_measured": {"Sommerfeld coefficient": -0.7}, "volume_above_measured_percent": 1.9, "vCPU_hours": 0.032, "longest_run": "Our DFT code, RPBE relaxation (3 atoms, 19×19×19 k-mesh, 4 steps): 6 s on 4 vCPUs (Intel Xeon)"}], "GGAs with dispersion forces": [{"method": "BEEF-vdW's bands alone, averaged over about 0.1 eV", "program": "VASP 6.6.1", "values": {"Sommerfeld coefficient": 1.4}, "minus_measured": {"Sommerfeld coefficient": -0.7}, "volume_above_measured_percent": 0.3}, {"method": "optB86b-vdW's bands alone, averaged over about 0.1 eV", "program": "VASP 6.6.1", "values": {"Sommerfeld coefficient": 1.39}, "minus_measured": {"Sommerfeld coefficient": -0.71}, "volume_above_measured_percent": -2.5}, {"method": "optB88-vdW's bands alone, averaged over about 0.1 eV", "program": "VASP 6.6.1", "values": {"Sommerfeld coefficient": 1.42}, "minus_measured": {"Sommerfeld coefficient": -0.68}, "volume_above_measured_percent": -1.6}, {"method": "PBE+D3's bands alone, averaged over about 0.1 eV", "program": "our DFT code", "values": {"Sommerfeld coefficient": 1.36}, "minus_measured": {"Sommerfeld coefficient": -0.74}, "volume_above_measured_percent": -4.1, "vCPU_hours": 0.032, "longest_run": "Our DFT code, PBE+D3 relaxation (3 atoms, 11×11×11 k-mesh, 5 steps): 5 s on 4 vCPUs (Intel Xeon)"}, {"method": "rev-vdW-DF2's bands alone, averaged over about 0.1 eV", "program": "VASP 6.6.1", "values": {"Sommerfeld coefficient": 1.4}, "minus_measured": {"Sommerfeld coefficient": -0.7}, "volume_above_measured_percent": -2.3}, {"method": "revPBE+D3's bands alone, averaged over about 0.1 eV", "program": "our DFT code", "values": {"Sommerfeld coefficient": 1.34}, "minus_measured": {"Sommerfeld coefficient": -0.76}, "volume_above_measured_percent": -5.2, "vCPU_hours": 0.034, "longest_run": "Our DFT code, revPBE+D3 relaxation (3 atoms, 19×19×19 k-mesh, 4 steps): 6 s on 4 vCPUs (Intel Xeon)"}, {"method": "rVV10's bands alone, averaged over about 0.1 eV", "program": "VASP 6.6.1", "values": {"Sommerfeld coefficient": 1.41}, "minus_measured": {"Sommerfeld coefficient": -0.69}, "volume_above_measured_percent": 0.4}, {"method": "vdW-DF-cx's bands alone, averaged over about 0.1 eV", "program": "VASP 6.6.1", "values": {"Sommerfeld coefficient": 1.37}, "minus_measured": {"Sommerfeld coefficient": -0.73}, "volume_above_measured_percent": -3.5}, {"method": "vdW-DF2's bands alone, averaged over about 0.1 eV", "program": "VASP 6.6.1", "values": {"Sommerfeld coefficient": 1.51}, "minus_measured": {"Sommerfeld coefficient": -0.59}, "volume_above_measured_percent": 4.7}, {"method": "vdW-DF3-opt2's bands alone, averaged over about 0.1 eV", "program": "VASP 6.6.1", "values": {"Sommerfeld coefficient": 1.39}, "minus_measured": {"Sommerfeld coefficient": -0.71}, "volume_above_measured_percent": -2.7}], "meta-GGAs": [{"method": "LAK's bands alone, averaged over about 0.1 eV", "program": "VASP 6.6.1", "values": {"Sommerfeld coefficient": 1.27}, "minus_measured": {"Sommerfeld coefficient": -0.83}, "volume_above_measured_percent": 0.6}, {"method": "MS2's bands alone, averaged over about 0.1 eV", "program": "VASP 6.6.1", "values": {"Sommerfeld coefficient": 1.33}, "minus_measured": {"Sommerfeld coefficient": -0.77}, "volume_above_measured_percent": -2.8}, {"method": "OFR2's bands alone, averaged over about 0.1 eV", "program": "VASP 6.6.1", "values": {"Sommerfeld coefficient": 1.35}, "minus_measured": {"Sommerfeld coefficient": -0.75}, "volume_above_measured_percent": -4.1}, {"method": "r²SCAN's bands alone, averaged over about 0.1 eV", "program": "our DFT code", "values": {"Sommerfeld coefficient": 1.28}, "minus_measured": {"Sommerfeld coefficient": -0.82}, "volume_above_measured_percent": -2.4, "vCPU_hours": 0.037, "longest_run": "Our DFT code, r²SCAN relaxation (3 atoms, 19×19×19 k-mesh, 5 steps): 9 s on 4 vCPUs (Intel Xeon)"}, {"method": "r²SCAN's bands alone, averaged over about 0.1 eV", "program": "VASP 6.6.1", "values": {"Sommerfeld coefficient": 1.29}, "minus_measured": {"Sommerfeld coefficient": -0.81}, "volume_above_measured_percent": -1.7}, {"method": "r²SCAN+D3's bands alone, averaged over about 0.1 eV", "program": "our DFT code", "values": {"Sommerfeld coefficient": 1.27}, "minus_measured": {"Sommerfeld coefficient": -0.83}, "volume_above_measured_percent": -3.8, "vCPU_hours": 0.037, "longest_run": "Our DFT code, r²SCAN+D3 relaxation (3 atoms, 19×19×19 k-mesh, 4 steps): 7 s on 4 vCPUs (Intel Xeon)"}, {"method": "r²SCAN+D4's bands alone, averaged over about 0.1 eV", "program": "our DFT code", "values": {"Sommerfeld coefficient": 1.27}, "minus_measured": {"Sommerfeld coefficient": -0.83}, "volume_above_measured_percent": -3.9, "vCPU_hours": 0.036, "longest_run": "Our DFT code, r²SCAN+D4 relaxation (3 atoms, 19×19×19 k-mesh, 4 steps): 7 s on 4 vCPUs (Intel Xeon)"}, {"method": "r²SCAN+rVV10's bands alone, averaged over about 0.1 eV", "program": "our DFT code", "values": {"Sommerfeld coefficient": 1.27}, "minus_measured": {"Sommerfeld coefficient": -0.83}, "volume_above_measured_percent": -3.3, "vCPU_hours": 0.038, "longest_run": "Our DFT code, r²SCAN+rVV10 relaxation (3 atoms, 19×19×19 k-mesh, 5 steps): 8 s on 4 vCPUs (Intel Xeon)"}, {"method": "SCAN's bands alone, averaged over about 0.1 eV", "program": "VASP 6.6.1", "values": {"Sommerfeld coefficient": 1.28}, "minus_measured": {"Sommerfeld coefficient": -0.82}, "volume_above_measured_percent": -3.8}]}, "without_a_value": [{"methods": ["revTPSS in VASP"], "why": "Our set-up doesn't run it."}]}